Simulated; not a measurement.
{"formula": "Y5Pb3", "space_group": "P6_3/mcm", "property": "formation and cohesive energy", "units": {"formation energy": "eV per atom", "cohesive energy": "eV per atom"}, "notes": ["A measured enthalpy of formation is usually for about 298 K, and from the elements in their standard states. It includes zero-point motion and the heat that the compound and its elements take up from 0 K, which a calculated formation energy leaves out.", "The starting structure is a calculated one from the Materials Project, with 16 atoms in the primitive cell.", "Each ground state has the lowest of a few collinear magnetic orders, which needn't be the real crystal's.", "A method without structure_from relaxed the crystal itself. Its time sums all of its runs on this crystal, with any search of magnetic orders. A method with structure_from starts from that ground state, whose runs its time leaves out, and so does one with relaxed_again_from, which then relaxes the crystal by its own method. Runs on elements and free atoms, which many crystals share, are mostly left out too. Machines differ, so like runs' times can differ severalfold. K-points are counted before symmetry."], "notes_on_several_methods": [{"methods": ["r²SCAN", "r²SCAN, corrected for spin–orbit coupling"], "note": "Its formation energy is from hcp Y (space group P6_3/mmc, ferromagnetic in r²SCAN, unlike the real metal; the moments lower it by about 40 meV per atom) and fcc Pb (space group Fm-3m)."}], "measured": [{"quantity": "enthalpy of formation", "value": -0.672, "conditions": "give or take 0.037, by direct synthesis calorimetry, taken here to be of the form with space group P6_3/mcm", "source": "Meschel et al., Journal of Alloys and Compounds, 2015"}, {"quantity": "cohesive energy", "value": 4.16, "conditions": "as an enthalpy, which we made from the first enthalpy of formation above and the elements' measured enthalpies of atomisation at 298 K", "source": "for the elements, Li, A Compendium of Geochemistry, 2000, Table I-2, mostly from the NBS tables of 1982; Cox et al., CODATA Key Values for Thermodynamics, 1989", "remark": "Vibrations, and the free atoms' spin–orbit coupling, usually put such a value below the cohesive energy that is calculated without them, most of all with light or with heavy elements."}], "calculated": {"learned potentials": [{"method": "MACE-MPA-0 (a learned potential that was trained on PBE), at its own relaxed structure and not DFT's", "program": "UPET 0.3.1; MACE 0.3.16; ASE 3.30", "values": {"formation energy": -0.591}, "minus_measured": {"formation energy": 0.081}, "vCPU_hours": 0.25, "longest_run": "The learned potentials MACE-MPA-0, PET-MAD, PET-OMat and PET-OMATPES, relaxation in each (36 atoms): 45 s on 4 vCPUs (Intel Xeon)", "time_is_shared_with": ["PET-OMATPES", "PET-OMat"]}, {"method": "PET-OMat (a learned potential that was trained on PBE), at its own relaxed structure and not DFT's", "program": "UPET 0.3.1; MACE 0.3.16; ASE 3.30", "values": {"formation energy": -0.604}, "minus_measured": {"formation energy": 0.068}, "vCPU_hours": 0.25, "longest_run": "The learned potentials MACE-MPA-0, PET-MAD, PET-OMat and PET-OMATPES, relaxation in each (36 atoms): 45 s on 4 vCPUs (Intel Xeon)", "time_is_shared_with": ["PET-OMATPES", "MACE-MPA-0"]}, {"method": "PET-OMATPES (a learned potential that was trained on r²SCAN), at its own relaxed structure and not DFT's", "program": "UPET 0.3.1; MACE 0.3.16; ASE 3.30", "values": {"formation energy": -0.757}, "minus_measured": {"formation energy": -0.085}, "vCPU_hours": 0.25, "longest_run": "The learned potentials MACE-MPA-0, PET-MAD, PET-OMat and PET-OMATPES, relaxation in each (36 atoms): 45 s on 4 vCPUs (Intel Xeon)", "time_is_shared_with": ["PET-OMat", "MACE-MPA-0"]}], "the local density approximation": [{"method": "LDA", "program": "our DFT code", "notes": ["Its PAW files were made for PBE, and in tests two programs' LDA formation energies typically differed by 0.01 eV per atom, and by 0.02 in oxides."], "values": {"formation energy": -0.684}, "minus_measured": {"formation energy": -0.012}, "magnetic_order": "none", "vCPU_hours": 0.39, "longest_run": "Our DFT code, LDA single point (16 atoms, 96 k-points, spin-polarised, light settings): 26 s on 4 vCPUs (AMD EPYC)"}], "GGAs": [{"method": "BLYP", "program": "our DFT code", "values": {"formation energy": -0.569}, "minus_measured": {"formation energy": 0.103}, "magnetic_order": "none", "vCPU_hours": 0.53, "longest_run": "Our DFT code, BLYP single point (16 atoms, 96 k-points, spin-polarised, light settings): 36 s on 4 vCPUs (AMD EPYC)"}, {"method": "PBE", "program": "VASP 6.6.1", "values": {"formation energy": -0.595}, "minus_measured": {"formation energy": 0.077}, "magnetic_order": "none"}, {"method": "PBE", "program": "our DFT code", "values": {"formation energy": -0.596}, "minus_measured": {"formation energy": 0.076}, "magnetic_order": "none", "vCPU_hours": 0.46, "longest_run": "Our DFT code, PBE single point (16 atoms, 288 k-points): 32 s on 4 vCPUs (AMD EPYC)"}, {"method": "PBEsol", "program": "our DFT code", "values": {"formation energy": -0.651}, "minus_measured": {"formation energy": 0.021}, "magnetic_order": "none", "vCPU_hours": 0.5, "longest_run": "Our DFT code, PBEsol single point (16 atoms, 96 k-points, spin-polarised, light settings): 34 s on 4 vCPUs (AMD EPYC)"}, {"method": "PBEsol", "program": "VASP 6.6.1", "values": {"formation energy": -0.651}, "minus_measured": {"formation energy": 0.021}, "magnetic_order": "none"}, {"method": "revPBE", "program": "our DFT code", "values": {"formation energy": -0.575}, "minus_measured": {"formation energy": 0.097}, "magnetic_order": "none", "vCPU_hours": 0.49, "longest_run": "Our DFT code, revPBE single point (16 atoms, 96 k-points, spin-polarised, light settings): 34 s on 4 vCPUs (AMD EPYC)"}, {"method": "RPBE", "program": "our DFT code", "values": {"formation energy": -0.568}, "minus_measured": {"formation energy": 0.104}, "magnetic_order": "none", "vCPU_hours": 0.54, "longest_run": "Our DFT code, RPBE single point (16 atoms, 96 k-points, spin-polarised, light settings): 36 s on 4 vCPUs (AMD EPYC)"}], "GGAs with dispersion forces": [{"method": "BEEF-vdW", "program": "VASP 6.6.1", "values": {"formation energy": -0.529}, "minus_measured": {"formation energy": 0.143}, "magnetic_order": "none"}, {"method": "optB86b-vdW", "program": "VASP 6.6.1", "values": {"formation energy": -0.633}, "minus_measured": {"formation energy": 0.039}, "magnetic_order": "none"}, {"method": "PBE+D3", "program": "our DFT code", "values": {"formation energy": -0.63}, "minus_measured": {"formation energy": 0.042}, "magnetic_order": "none", "vCPU_hours": 0.47, "longest_run": "Our DFT code, PBE+D3 single point (16 atoms, 96 k-points, spin-polarised, light settings): 30 s on 4 vCPUs (AMD EPYC)"}, {"method": "rev-vdW-DF2", "program": "VASP 6.6.1", "values": {"formation energy": -0.626}, "minus_measured": {"formation energy": 0.046}, "magnetic_order": "none"}, {"method": "revPBE+D3", "program": "our DFT code", "values": {"formation energy": -0.638}, "minus_measured": {"formation energy": 0.034}, "magnetic_order": "none", "vCPU_hours": 0.47, "longest_run": "Our DFT code, revPBE+D3 single point (16 atoms, 288 k-points): 32 s on 4 vCPUs (AMD EPYC)"}, {"method": "rVV10", "program": "VASP 6.6.1", "values": {"formation energy": -0.537}, "minus_measured": {"formation energy": 0.135}, "magnetic_order": "none"}, {"method": "vdW-DF-cx", "program": "VASP 6.6.1", "values": {"formation energy": -0.652}, "minus_measured": {"formation energy": 0.02}, "magnetic_order": "none"}, {"method": "vdW-DF2", "program": "VASP 6.6.1", "values": {"formation energy": -0.478}, "minus_measured": {"formation energy": 0.194}, "magnetic_order": "none"}, {"method": "vdW-DF3-opt2", "program": "VASP 6.6.1", "values": {"formation energy": -0.63}, "minus_measured": {"formation energy": 0.042}, "magnetic_order": "none"}, {"method": "BEEF-vdW, with its ensemble's spread", "program": "VASP 6.6.1", "relaxed_again_from": "r²SCAN", "uncertainty_of_the_calculation": {"formation energy": 0.18}, "values": {"formation energy": -0.529}, "minus_measured": {"formation energy": 0.143}}], "meta-GGAs": [{"method": "LAK", "program": "VASP 6.6.1", "notes": ["Its formation energy is from hcp Y (space group P6_3/mmc, ferromagnetic in LAK, unlike the real metal) and fcc Pb (space group Fm-3m)."], "values": {"formation energy": -0.603}, "minus_measured": {"formation energy": 0.069}, "magnetic_order": "none"}, {"method": "MS2", "program": "VASP 6.6.1", "notes": ["Its formation energy is from hcp Y (space group P6_3/mmc, ferromagnetic in MS2, unlike the real metal) and fcc Pb (space group Fm-3m)."], "values": {"formation energy": -0.695}, "minus_measured": {"formation energy": -0.023}, "magnetic_order": "none"}, {"method": "revTPSS", "program": "VASP 6.6.1", "notes": ["In our tests this functional took one or more elements, which it isn't run on, to energies that seem too low by over 0.1 eV per atom. A compound could do the same."], "values": {"formation energy": -0.661}, "minus_measured": {"formation energy": 0.011}, "magnetic_order": "none"}, {"method": "r²SCAN", "program": "our DFT code", "values": {"formation energy": -0.743, "cohesive energy": 4.38}, "minus_measured": {"formation energy": -0.071, "cohesive energy": 0.22}, "magnetic_order": "ferromagnetic, undecided", "vCPU_hours": 1.9, "longest_run": "Our DFT code, r²SCAN single point (16 atoms, 96 k-points, spin-polarised, light settings): 3.4 min on 4 vCPUs (Intel Xeon)"}, {"method": "r²SCAN", "program": "VASP 6.6.1", "values": {"formation energy": -0.746, "cohesive energy": 4.38}, "minus_measured": {"formation energy": -0.074, "cohesive energy": 0.22}, "magnetic_order": "ferromagnetic, undecided"}, {"method": "r²SCAN", "program": "ABINIT 10.8.3", "values": {"formation energy": -0.739}, "minus_measured": {"formation energy": -0.067}, "magnetic_order": "ferromagnetic, undecided"}, {"method": "r²SCAN+D3", "program": "our DFT code", "notes": ["Its formation energy is from hcp Y (space group P6_3/mmc, ferromagnetic in r²SCAN+D3, unlike the real metal; the moments lower it by about 40 meV per atom) and fcc Pb (space group Fm-3m)."], "values": {"formation energy": -0.761}, "minus_measured": {"formation energy": -0.089}, "magnetic_order": "ferromagnetic, undecided", "vCPU_hours": 1.7, "longest_run": "Our DFT code, r²SCAN+D3 single point (32 atoms, 48 k-points, spin-polarised, light settings): 2.5 min on 16 vCPUs (AMD EPYC)"}, {"method": "r²SCAN+D4", "program": "our DFT code", "notes": ["Its formation energy is from hcp Y (space group P6_3/mmc, ferromagnetic in r²SCAN+D4, unlike the real metal; the moments lower it by about 40 meV per atom) and fcc Pb (space group Fm-3m)."], "values": {"formation energy": -0.747}, "minus_measured": {"formation energy": -0.075}, "magnetic_order": "ferromagnetic, undecided", "vCPU_hours": 1.3, "longest_run": "Our DFT code, r²SCAN+D4 single point (16 atoms, 96 k-points, spin-polarised, light settings): 1.7 min on 4 vCPUs (AMD EPYC)"}, {"method": "r²SCAN+rVV10", "program": "our DFT code", "notes": ["Its formation energy is from hcp Y (space group P6_3/mmc, ferromagnetic in r²SCAN+rVV10, unlike the real metal; the moments lower it by about 40 meV per atom) and fcc Pb (space group Fm-3m)."], "values": {"formation energy": -0.757, "cohesive energy": 4.64}, "minus_measured": {"formation energy": -0.085, "cohesive energy": 0.48}, "magnetic_order": "ferromagnetic, undecided", "vCPU_hours": 1.7, "longest_run": "Our DFT code, r²SCAN+rVV10 single point (32 atoms, 48 k-points, spin-polarised, light settings): 69 s on 16 vCPUs (AMD EPYC)"}, {"method": "SCAN", "program": "VASP 6.6.1", "notes": ["Its formation energy is from hcp Y (space group P6_3/mmc, ferromagnetic in SCAN, unlike the real metal) and fcc Pb (space group Fm-3m)."], "values": {"formation energy": -0.837}, "minus_measured": {"formation energy": -0.165}, "magnetic_order": "none"}, {"method": "r²SCAN+rVV10, corrected for spin–orbit coupling", "program": "our DFT code", "structure_from": "r²SCAN+rVV10", "spin_orbit_shift_from": {"formation energy": "r²SCAN+rVV10+SOC in our DFT code", "cohesive energy": "r²SCAN+rVV10+SOC in our DFT code"}, "notes": ["Its formation energy is from hcp Y (space group P6_3/mmc, ferromagnetic in r²SCAN+rVV10, unlike the real metal; the moments lower it by about 40 meV per atom) and fcc Pb (space group Fm-3m)."], "values": {"formation energy": -0.775}, "minus_measured": {"formation energy": -0.103}, "vCPU_hours": 1.1, "longest_run": "Our DFT code, r²SCAN+rVV10+SOC single point with density of states (16 atoms, 80 k-points, 640-point k-mesh for the density of states): 4.0 min on 16 vCPUs (AMD EPYC)"}, {"method": "r²SCAN, corrected for spin–orbit coupling", "program": "our DFT code", "structure_from": "r²SCAN", "spin_orbit_shift_from": {"formation energy": "r²SCAN+SOC in our DFT code", "cohesive energy": "r²SCAN+SOC in our DFT code"}, "values": {"formation energy": -0.76}, "minus_measured": {"formation energy": -0.088}, "vCPU_hours": 2.7, "longest_run": "Our DFT code, r²SCAN+SOC single point with density of states (16 atoms, 80 k-points, 640-point k-mesh for the density of states): 10 min on 16 vCPUs (Intel Xeon)"}], "hybrid functionals": [{"method": "B3LYP", "program": "our DFT code", "notes": ["Its formation energy is from hcp Y (space group P6_3/mmc, antiferromagnetic in the lowest state that our search found in B3LYP, unlike the real metal) and fcc Pb (space group Fm-3m)."], "values": {"formation energy": -0.735}, "minus_measured": {"formation energy": -0.063}, "magnetic_order": "none", "vCPU_hours": 7.1, "longest_run": "Our DFT code, B3LYP single point (16 atoms, 36 k-points, spin-polarised): 6.9 min on 16 vCPUs (AMD EPYC)"}, {"method": "HSE06", "program": "our DFT code", "notes": ["Its formation energy is from hcp Y (space group P6_3/mmc, ferromagnetic in the lowest state that our search found in HSE06, unlike the real metal; the moments lower it by about 50 meV per atom) and fcc Pb (space group Fm-3m)."], "values": {"formation energy": -0.739}, "minus_measured": {"formation energy": -0.067}, "magnetic_order": "none", "vCPU_hours": 5.3, "longest_run": "Our DFT code, HSE06 relaxation (16 atoms, 36 k-points, 4 steps): 4.5 min on 16 vCPUs (AMD EPYC)"}, {"method": "HSE06", "program": "VASP 6.6.1", "notes": ["Its formation energy is from hcp Y (space group P6_3/mmc, ferromagnetic in the lowest state that our search found in HSE06, unlike the real metal; the moments lower it by about 50 meV per atom) and fcc Pb (space group Fm-3m)."], "values": {"formation energy": -0.724}, "minus_measured": {"formation energy": -0.052}, "magnetic_order": "none"}, {"method": "HSE06+D3", "program": "our DFT code", "notes": ["Its formation energy is from hcp Y (space group P6_3/mmc, antiferromagnetic in the lowest state that our search found in HSE06+D3, unlike the real metal) and fcc Pb (space group Fm-3m)."], "values": {"formation energy": -0.813}, "minus_measured": {"formation energy": -0.141}, "magnetic_order": "none", "vCPU_hours": 8.3, "longest_run": "Our DFT code, HSE06+D3 relaxation (16 atoms, 36 k-points, 5 steps): 8.8 min on 16 vCPUs (Intel Xeon)"}, {"method": "HSEsol", "program": "our DFT code", "notes": ["Its formation energy is from hcp Y (space group P6_3/mmc, ferromagnetic in the lowest state that our search found in HSEsol, unlike the real metal) and fcc Pb (space group Fm-3m)."], "values": {"formation energy": -0.787}, "minus_measured": {"formation energy": -0.115}, "magnetic_order": "none", "vCPU_hours": 5.8, "longest_run": "Our DFT code, HSEsol relaxation (16 atoms, 36 k-points, 5 steps): 6.1 min on 16 vCPUs (AMD EPYC)"}, {"method": "PBE0", "program": "our DFT code", "notes": ["Its formation energy is from hcp Y (space group P6_3/mmc, ferromagnetic in the lowest state that our search found in PBE0, unlike the real metal) and fcc Pb (space group Fm-3m)."], "values": {"formation energy": -0.752}, "minus_measured": {"formation energy": -0.08}, "magnetic_order": "none", "vCPU_hours": 8.9, "longest_run": "Our DFT code, PBE0 single point (16 atoms, 36 k-points, spin-polarised): 14 min on 16 vCPUs (Intel Xeon)"}, {"method": "r²SCAN0", "program": "our DFT code", "notes": ["Its formation energy is from hcp Y (space group P6_3/mmc, antiferromagnetic in the lowest state that our search found in r²SCAN0, unlike the real metal) and fcc Pb (space group Fm-3m)."], "values": {"formation energy": -0.843}, "minus_measured": {"formation energy": -0.171}, "magnetic_order": "none", "vCPU_hours": 7.2, "longest_run": "Our DFT code, r²SCAN0 single point (16 atoms, 36 k-points, spin-polarised): 7.5 min on 16 vCPUs (AMD EPYC)"}, {"method": "r²SCANh", "program": "our DFT code", "notes": ["Its formation energy is from hcp Y (space group P6_3/mmc, ferromagnetic in the lowest state that our search found in r²SCANh, unlike the real metal; the moments lower it by about 75 meV per atom) and fcc Pb (space group Fm-3m)."], "values": {"formation energy": -0.784}, "minus_measured": {"formation energy": -0.112}, "magnetic_order": "none", "vCPU_hours": 8.3, "longest_run": "Our DFT code, r²SCANh relaxation (16 atoms, 36 k-points, 4 steps): 8.9 min on 16 vCPUs (Intel Xeon)"}, {"method": "HSE06, corrected for spin–orbit coupling", "program": "our DFT code", "structure_from": "HSE06", "spin_orbit_shift_from": {"formation energy": "r²SCAN+SOC in our DFT code"}, "notes": ["Its formation energy is from hcp Y (space group P6_3/mmc, ferromagnetic in the lowest state that our search found in HSE06, unlike the real metal; the moments lower it by about 50 meV per atom) and fcc Pb (space group Fm-3m)."], "values": {"formation energy": -0.757}, "minus_measured": {"formation energy": -0.085}, "vCPU_hours": 0.14, "longest_run": "Our DFT code, r²SCAN+SOC single point with density of states (16 atoms, 80 k-points, 640-point k-mesh for the density of states): 32 s on 16 vCPUs (AMD EPYC)"}]}, "without_a_value": [{"methods": ["AM05 in VASP"], "why": "Our set-up doesn't run it."}, {"methods": ["optB88-vdW in VASP"], "why": "Our set-up doesn't run it."}, {"methods": ["r²SCAN-L in VASP"], "why": "Our set-up doesn't run it."}, {"methods": ["OFR2 in VASP"], "why": "Our set-up doesn't run it."}, {"methods": ["AFQMC on cohesion, on r²SCAN in our DFT code"], "why": "Our set-up doesn't run it: As it's set up here, AFQMC walks closed shells at one k-point, so it takes only an insulator without moments, and this crystal isn't one."}, {"methods": ["diffusion Monte Carlo on cohesion, on r²SCAN in our DFT code"], "why": "Our set-up doesn't run it: As it's set up here, diffusion Monte Carlo takes only an insulator without moments, and this crystal isn't one."}, {"methods": ["the RPA on formation and cohesion, on r²SCAN in our DFT code"], "why": "Our set-up doesn't run it: For the cell of this crystal, with 16 atoms in 471 Å³, one of the RPA's runs could outlast the 20 hours on 32 vCPUs that a run is given here. The time also goes by a cell's electrons and its symmetry, and is longer for a metal, a magnet or a narrow gap, which take a finer k-mesh here. That goes by its ground state in r²SCAN, and not by the real crystal."}]}